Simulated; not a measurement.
{"formula": "EuMnO3", "space_group": "Pnma", "property": "cell", "units": {"volume": "Å³ per atom", "a": "Å", "b": "Å", "c": "Å"}, "notes": ["The measured volume is a single paper's, mostly at room temperature, and other papers' can differ from it by 1 or 2%.", "A calculated cell leaves out zero-point and thermal expansion, unless its method names them.", "The starting structure is a measured one from the Crystallography Open Database, with 20 atoms in the primitive cell.", "The ground states with a U are in r²SCAN+U (U = 1.7 eV on Mn) and PBE+U (U = 3.9 eV on Mn).", "Each ground state has the lowest of a few collinear magnetic orders, which needn't be the real crystal's.", "A method without structure_from relaxed the crystal itself. Its time sums all of its runs on this crystal, with any search of magnetic orders. A method with structure_from starts from that ground state, whose runs its time leaves out, and so does one with relaxed_again_from, which then relaxes the crystal by its own method. Runs on elements and free atoms, which many crystals share, are mostly left out too. Machines differ, so like runs' times can differ severalfold. K-points are counted before symmetry."], "notes_on_several_methods": [{"methods": ["LDA", "AM05", "BLYP", "PBE", "PBEsol", "revPBE", "RPBE", "BEEF-vdW", "optB86b-vdW", "optB88-vdW", "PBE+D3", "rev-vdW-DF2", "revPBE+D3", "rVV10", "vdW-DF-cx", "vdW-DF2", "LAK", "r²SCAN", "r²SCAN+D3", "r²SCAN+D4", "r²SCAN+rVV10"], "note": "The ground state's runs didn't search the filling of the open d or f shell, so a state of lower energy, perhaps with a gap, may have been missed."}, {"methods": ["r²SCAN", "r²SCAN+D3", "r²SCAN+D4", "r²SCAN+rVV10"], "note": "r²SCAN puts Eu's filled 4f levels too high, which narrows the gap of a compound of divalent Eu or closes it, and its volume can be 5% too small. It also binds trivalent Eu too weakly, by about 0.6 eV for each Eu atom beyond its usual error, in our test against measurement."}], "measured": [{"quantity": "volume", "value": 11.66, "conditions": "at an unlisted temperature", "source": "Mori et al., Materials Letters 54, 238, 2002; COD 1531803"}, {"quantity": "a", "value": 5.866, "conditions": "at an unlisted temperature", "source": "Mori et al., Materials Letters 54, 238, 2002; COD 1531803"}, {"quantity": "b", "value": 7.448, "conditions": "at an unlisted temperature", "source": "Mori et al., Materials Letters 54, 238, 2002; COD 1531803"}, {"quantity": "c", "value": 5.34, "conditions": "at an unlisted temperature", "source": "Mori et al., Materials Letters 54, 238, 2002; COD 1531803"}], "calculated": {"the local density approximation": [{"method": "LDA", "program": "our DFT code", "values": {"volume": 10.33, "a": 5.267, "b": 7.438, "c": 5.272}, "minus_measured": {"volume": -1.33, "a": -0.599, "b": -0.01, "c": -0.068}, "volume_above_measured_percent": -11.5, "magnetic_order": "ferrimagnetic", "vCPU_hours": 3.2, "longest_run": "Our DFT code, LDA single point (20 atoms, 96 k-points, spin-polarised, light settings): 1.9 min on 4 vCPUs (Intel Xeon)"}], "GGAs": [{"method": "AM05", "program": "VASP 6.6.1", "values": {"volume": 10.87, "a": 5.374, "b": 7.564, "c": 5.346}, "minus_measured": {"volume": -0.79, "a": -0.492, "b": 0.116, "c": 0.006}, "volume_above_measured_percent": -6.8, "magnetic_order": "ferrimagnetic"}, {"method": "BLYP", "program": "our DFT code", "values": {"volume": 11.8, "a": 5.546, "b": 7.767, "c": 5.479}, "minus_measured": {"volume": 0.14, "a": -0.32, "b": 0.319, "c": 0.139}, "volume_above_measured_percent": 1.1, "magnetic_order": "ferrimagnetic", "vCPU_hours": 3.6, "longest_run": "Our DFT code, BLYP single point (20 atoms, 72 k-points, spin-polarised, light settings): 98 s on 4 vCPUs (Intel Xeon)"}, {"method": "PBE", "program": "our DFT code", "values": {"volume": 11.37, "a": 5.462, "b": 7.672, "c": 5.425}, "minus_measured": {"volume": -0.29, "a": -0.404, "b": 0.224, "c": 0.085}, "volume_above_measured_percent": -2.6, "magnetic_order": "ferrimagnetic", "vCPU_hours": 3.6, "longest_run": "Our DFT code, PBE single point (20 atoms, 90 k-points, spin-polarised, light settings): 1.8 min on 4 vCPUs (Intel Xeon)"}, {"method": "PBEsol", "program": "our DFT code", "notes": ["PBEsol puts Eu's filled 4f levels too high, which narrows the gap of a compound of divalent Eu or closes it, and its volume can be 10% too small."], "values": {"volume": 10.8, "a": 5.353, "b": 7.562, "c": 5.337}, "minus_measured": {"volume": -0.86, "a": -0.513, "b": 0.114, "c": -0.003}, "volume_above_measured_percent": -7.4, "magnetic_order": "ferrimagnetic", "vCPU_hours": 3.3, "longest_run": "Our DFT code, PBEsol single point (20 atoms, 96 k-points, spin-polarised, light settings): 83 s on 4 vCPUs (Intel Xeon)"}, {"method": "revPBE", "program": "our DFT code", "values": {"volume": 11.66, "a": 5.514, "b": 7.745, "c": 5.461}, "minus_measured": {"volume": 0.0, "a": -0.352, "b": 0.297, "c": 0.121}, "volume_above_measured_percent": 0.0, "magnetic_order": "ferrimagnetic", "vCPU_hours": 3.3, "longest_run": "Our DFT code, revPBE single point (20 atoms, 72 k-points, spin-polarised, light settings): 1.7 min on 4 vCPUs (Intel Xeon)"}, {"method": "RPBE", "program": "our DFT code", "values": {"volume": 11.76, "a": 5.532, "b": 7.769, "c": 5.475}, "minus_measured": {"volume": 0.1, "a": -0.334, "b": 0.321, "c": 0.135}, "volume_above_measured_percent": 0.9, "magnetic_order": "ferrimagnetic", "vCPU_hours": 4.0, "longest_run": "Our DFT code, RPBE single point (20 atoms, 72 k-points, spin-polarised, light settings): 2.1 min on 4 vCPUs (Intel Xeon)"}, {"method": "PBEsol, at 300 K with vibrations, on the crystal relaxed again in that", "program": "Our DFT code; the learned potential PET-OMat", "relaxed_again_from": "r²SCAN+U", "calculation": "quasi-harmonic phonons", "magnetic_order_of_its_ground_state": "ferromagnetic", "notes": ["Learned potentials only chose its wavevectors and screened its stability."], "values": {"volume": 11.15}, "details": {"volume": "and 11.00 without them"}, "minus_measured": {"volume": -0.51}, "vCPU_hours": 486, "longest_run": "Our DFT code, PBEsol single point (40 atoms, 60 k-points, spin-polarised): 38 min on 32 vCPUs (Intel Xeon)"}], "GGAs with dispersion forces": [{"method": "BEEF-vdW", "program": "VASP 6.6.1", "values": {"volume": 11.61, "a": 5.482, "b": 7.749, "c": 5.468}, "minus_measured": {"volume": -0.05, "a": -0.384, "b": 0.301, "c": 0.128}, "volume_above_measured_percent": -0.4, "magnetic_order": "ferrimagnetic"}, {"method": "optB86b-vdW", "program": "VASP 6.6.1", "values": {"volume": 11.07, "a": 5.394, "b": 7.619, "c": 5.388}, "minus_measured": {"volume": -0.59, "a": -0.472, "b": 0.171, "c": 0.048}, "volume_above_measured_percent": -5.1, "magnetic_order": "ferrimagnetic"}, {"method": "optB88-vdW", "program": "VASP 6.6.1", "values": {"volume": 11.23, "a": 5.424, "b": 7.66, "c": 5.407}, "minus_measured": {"volume": -0.43, "a": -0.442, "b": 0.212, "c": 0.067}, "volume_above_measured_percent": -3.7, "magnetic_order": "ferrimagnetic"}, {"method": "PBE+D3", "program": "our DFT code", "values": {"volume": 11.14, "a": 5.415, "b": 7.627, "c": 5.394}, "minus_measured": {"volume": -0.52, "a": -0.451, "b": 0.179, "c": 0.054}, "volume_above_measured_percent": -4.5, "magnetic_order": "ferrimagnetic", "vCPU_hours": 3.0, "longest_run": "Our DFT code, PBE+D3 single point (20 atoms, 90 k-points, spin-polarised, light settings): 2.3 min on 4 vCPUs (Intel Xeon)"}, {"method": "rev-vdW-DF2", "program": "VASP 6.6.1", "values": {"volume": 11.1, "a": 5.401, "b": 7.621, "c": 5.393}, "minus_measured": {"volume": -0.56, "a": -0.465, "b": 0.173, "c": 0.053}, "volume_above_measured_percent": -4.8, "magnetic_order": "ferrimagnetic"}, {"method": "revPBE+D3", "program": "our DFT code", "values": {"volume": 11.22, "a": 5.427, "b": 7.648, "c": 5.406}, "minus_measured": {"volume": -0.44, "a": -0.439, "b": 0.2, "c": 0.066}, "volume_above_measured_percent": -3.8, "magnetic_order": "ferrimagnetic", "vCPU_hours": 3.4, "longest_run": "Our DFT code, revPBE+D3 single point (20 atoms, 90 k-points, spin-polarised, light settings): 1.7 min on 4 vCPUs (Intel Xeon)"}, {"method": "rVV10", "program": "VASP 6.6.1", "values": {"volume": 11.49, "a": 5.478, "b": 7.704, "c": 5.448}, "minus_measured": {"volume": -0.17, "a": -0.388, "b": 0.256, "c": 0.108}, "volume_above_measured_percent": -1.5, "magnetic_order": "ferrimagnetic"}, {"method": "vdW-DF-cx", "program": "VASP 6.6.1", "values": {"volume": 10.94, "a": 5.37, "b": 7.587, "c": 5.369}, "minus_measured": {"volume": -0.72, "a": -0.496, "b": 0.139, "c": 0.029}, "volume_above_measured_percent": -6.2, "magnetic_order": "ferrimagnetic"}, {"method": "vdW-DF2", "program": "VASP 6.6.1", "values": {"volume": 12.09, "a": 5.577, "b": 7.839, "c": 5.531}, "minus_measured": {"volume": 0.43, "a": -0.289, "b": 0.391, "c": 0.191}, "volume_above_measured_percent": 3.6, "magnetic_order": "ferrimagnetic"}], "meta-GGAs": [{"method": "LAK", "program": "VASP 6.6.1", "values": {"volume": 11.62, "a": 5.484, "b": 7.762, "c": 5.459}, "minus_measured": {"volume": -0.04, "a": -0.382, "b": 0.314, "c": 0.119}, "volume_above_measured_percent": -0.4, "magnetic_order": "ferromagnetic, undecided"}, {"method": "r²SCAN", "program": "our DFT code", "values": {"volume": 11.24, "a": 5.42, "b": 7.679, "c": 5.402}, "minus_measured": {"volume": -0.42, "a": -0.446, "b": 0.231, "c": 0.062}, "volume_above_measured_percent": -3.6, "magnetic_order": "ferrimagnetic", "vCPU_hours": 26, "longest_run": "Our DFT code, r²SCAN single point (40 atoms, 48 k-points, spin-polarised, light settings): 13 min on 16 vCPUs (AMD EPYC)"}, {"method": "r²SCAN", "program": "VASP 6.6.1", "values": {"volume": 11.21, "a": 5.417, "b": 7.674, "c": 5.395}, "minus_measured": {"volume": -0.45, "a": -0.449, "b": 0.226, "c": 0.055}, "volume_above_measured_percent": -3.9, "magnetic_order": "ferrimagnetic, undecided"}, {"method": "r²SCAN+D3", "program": "our DFT code", "values": {"volume": 11.15, "a": 5.401, "b": 7.66, "c": 5.389}, "minus_measured": {"volume": -0.51, "a": -0.465, "b": 0.212, "c": 0.049}, "volume_above_measured_percent": -4.4, "magnetic_order": "ferrimagnetic", "vCPU_hours": 19, "longest_run": "Our DFT code, r²SCAN+D3 single point (20 atoms, 90 k-points, spin-polarised, light settings): 9.4 min on 16 vCPUs (AMD EPYC)"}, {"method": "r²SCAN+D4", "program": "our DFT code", "values": {"volume": 11.17, "a": 5.407, "b": 7.663, "c": 5.392}, "minus_measured": {"volume": -0.49, "a": -0.459, "b": 0.215, "c": 0.052}, "volume_above_measured_percent": -4.2, "magnetic_order": "ferrimagnetic", "vCPU_hours": 25, "longest_run": "Our DFT code, r²SCAN+D4 single point (20 atoms, 90 k-points, spin-polarised, light settings): 8.6 min on 16 vCPUs (AMD EPYC)"}, {"method": "r²SCAN+rVV10", "program": "our DFT code", "values": {"volume": 11.13, "a": 5.397, "b": 7.657, "c": 5.388}, "minus_measured": {"volume": -0.53, "a": -0.469, "b": 0.209, "c": 0.048}, "volume_above_measured_percent": -4.6, "magnetic_order": "ferrimagnetic, undecided", "vCPU_hours": 25, "longest_run": "Our DFT code, r²SCAN+rVV10 single point (20 atoms, 90 k-points, spin-polarised, light settings): 15 min on 16 vCPUs (Intel Xeon)"}], "functionals with a Hubbard U": [{"method": "PBE+U", "program": "our DFT code", "values": {"volume": 11.86, "a": 5.596, "b": 7.759, "c": 5.464}, "minus_measured": {"volume": 0.2, "a": -0.27, "b": 0.311, "c": 0.124}, "volume_above_measured_percent": 1.7, "magnetic_order": "ferromagnetic", "vCPU_hours": 6.9, "longest_run": "Our DFT code, PBE+U relaxation (40 atoms, 96 k-points, spin-polarised, 19 steps): 6.6 min on 16 vCPUs (AMD EPYC)"}, {"method": "r²SCAN+U", "program": "our DFT code", "notes": ["r²SCAN can make the volume of a compound of divalent Eu 5% too small. It also binds trivalent Eu too weakly, by about 0.6 eV for each Eu atom beyond its usual error, in our test against measurement."], "values": {"volume": 11.38, "a": 5.463, "b": 7.689, "c": 5.417}, "minus_measured": {"volume": -0.28, "a": -0.403, "b": 0.241, "c": 0.077}, "volume_above_measured_percent": -2.5, "magnetic_order": "ferromagnetic", "vCPU_hours": 5.1, "longest_run": "Our DFT code, r²SCAN+U search for the lowest filling of the orbitals (20 atoms, 18 k-points, spin-polarised, light settings): 3.0 min on 4 vCPUs (AMD EPYC)"}, {"method": "r²SCAN+U, at 300 K with vibrations", "program": "Our DFT code; the learned potential PET-OMat", "structure_from": "r²SCAN+U", "calculation": "quasi-harmonic phonons", "magnetic_order_of_its_ground_state": "ferromagnetic", "notes": ["Learned potentials only chose its wavevectors and screened its stability."], "values": {"volume": 11.52}, "details": {"volume": "and 11.38 without them"}, "minus_measured": {"volume": -0.14}, "vCPU_hours": 73, "longest_run": "Our DFT code, r²SCAN+U single point (40 atoms, 72 k-points, spin-polarised, 530 eV cutoff): 9.4 min on 16 vCPUs (Intel Xeon)"}], "hybrid functionals": [{"method": "B3LYP", "program": "our DFT code", "values": {"volume": 12.12, "a": 6.006, "b": 7.434, "c": 5.428}, "minus_measured": {"volume": 0.46, "a": 0.14, "b": -0.014, "c": 0.088}, "volume_above_measured_percent": 3.9, "magnetic_order": "ferrimagnetic", "vCPU_hours": 129, "longest_run": "Our DFT code, B3LYP relaxation (20 atoms, 64 k-points, spin-polarised, 14 steps): 2.7 h on 16 vCPUs (Intel Xeon)"}, {"method": "HSE06", "program": "our DFT code", "values": {"volume": 11.7, "a": 5.905, "b": 7.395, "c": 5.361}, "minus_measured": {"volume": 0.04, "a": 0.039, "b": -0.053, "c": 0.021}, "volume_above_measured_percent": 0.3, "magnetic_order": "ferrimagnetic", "vCPU_hours": 78, "longest_run": "Our DFT code, HSE06 single point (20 atoms, 64 k-points, spin-polarised): 20 min on 16 vCPUs (AMD EPYC)"}, {"method": "HSE06+D3", "program": "our DFT code", "values": {"volume": 11.42, "a": 5.824, "b": 7.372, "c": 5.318}, "minus_measured": {"volume": -0.24, "a": -0.042, "b": -0.076, "c": -0.022}, "volume_above_measured_percent": -2.1, "magnetic_order": "ferrimagnetic, undecided", "vCPU_hours": 75, "longest_run": "Our DFT code, HSE06+D3 relaxation (20 atoms, 64 k-points, spin-polarised, 12 steps): 20 min on 16 vCPUs (Intel Xeon)"}, {"method": "HSEsol", "program": "our DFT code", "values": {"volume": 11.36, "a": 5.83, "b": 7.342, "c": 5.309}, "minus_measured": {"volume": -0.3, "a": -0.036, "b": -0.106, "c": -0.031}, "volume_above_measured_percent": -2.6, "magnetic_order": "ferrimagnetic", "vCPU_hours": 193, "longest_run": "Our DFT code, HSEsol relaxation (20 atoms, 64 k-points, spin-polarised, 12 steps): 2.5 h on 16 vCPUs (AMD EPYC)"}, {"method": "PBE0", "program": "our DFT code", "values": {"volume": 11.71, "a": 5.907, "b": 7.394, "c": 5.363}, "minus_measured": {"volume": 0.05, "a": 0.041, "b": -0.054, "c": 0.023}, "volume_above_measured_percent": 0.4, "magnetic_order": "ferrimagnetic", "vCPU_hours": 87, "longest_run": "Our DFT code, PBE0 relaxation (20 atoms, 64 k-points, spin-polarised, 13 steps): 29 min on 16 vCPUs (Intel Xeon)"}, {"method": "r²SCAN0", "program": "our DFT code", "values": {"volume": 11.56, "a": 5.845, "b": 7.405, "c": 5.341}, "minus_measured": {"volume": -0.1, "a": -0.021, "b": -0.043, "c": 0.001}, "volume_above_measured_percent": -0.9, "magnetic_order": "ferrimagnetic", "vCPU_hours": 107, "longest_run": "Our DFT code, r²SCAN0 relaxation (20 atoms, 64 k-points, spin-polarised, 11 steps): 89 min on 16 vCPUs (AMD EPYC)"}, {"method": "r²SCANh", "program": "our DFT code", "values": {"volume": 11.26, "a": 5.48, "b": 7.639, "c": 5.377}, "minus_measured": {"volume": -0.4, "a": -0.386, "b": 0.191, "c": 0.037}, "volume_above_measured_percent": -3.5, "magnetic_order": "ferrimagnetic, undecided", "vCPU_hours": 83, "longest_run": "Our DFT code, r²SCANh relaxation (20 atoms, 64 k-points, spin-polarised, 12 steps): 1.8 h on 16 vCPUs (Intel Xeon)"}]}, "without_a_value": [{"methods": ["SCAN in VASP"], "why": "Our set-up doesn't run it."}, {"methods": ["vdW-DF3-opt2 in VASP"], "why": "It gave no result. The electrons did not reach self-consistency."}, {"methods": ["revTPSS in VASP"], "why": "Our set-up doesn't run it."}, {"methods": ["MS2 in VASP"], "why": "Our set-up doesn't run it."}, {"methods": ["OFR2 in VASP"], "why": "Our set-up doesn't run it."}, {"methods": ["AFQMC on the volume"], "why": "Our set-up doesn't run it: AFQMC isn't set up for Eu, for want of an atomic dataset with which its Hartree–Fock and RPA parts are known to be sound."}]}